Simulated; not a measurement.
{"formula": "CoTa2O6", "space_group": "P4_2/mnm", "property": "magnetic order and moments", "units": {}, "notes": ["A real order can be non-collinear, or repeat over a longer distance than any of the few arrangements that are calculated.", "A calculated order is given here only by its sort, so an antiferromagnetic one may have another pattern than the measured one.", "The measured volume is a single paper's, mostly at room temperature, and other papers' can differ from it by 1 or 2%.", "The starting structure is a measured one from the Crystallography Open Database, with 18 atoms in the primitive cell.", "The ground states with a U are in r²SCAN+U (U = 2.3 eV on Co) and PBE+U (U = 3.32 eV on Co).", "Each ground state has the lowest of a few collinear magnetic orders, which needn't be the real crystal's.", "A method without structure_from relaxed the crystal itself. Its time sums all of its runs on this crystal, with any search of magnetic orders. A method with structure_from starts from that ground state, whose runs its time leaves out, and so does one with relaxed_again_from, which then relaxes the crystal by its own method. Runs on elements and free atoms, which many crystals share, are mostly left out too. Machines differ, so like runs' times can differ severalfold. K-points are counted before symmetry."], "measured": [{"quantity": "magnetic order", "value": "antiferromagnetic", "conditions": "with k = (±1/4, 1/4, 1/4), by neutron diffraction, at low temperature", "source": "Kinast et al., Journal of Alloys and Compounds, 2010"}], "calculated": {"the local density approximation": [{"method": "LDA, among collinear orders", "program": "dft", "notes": ["The ground state's runs didn't search the filling of the open d or f shell, so a state of lower energy, perhaps with a gap, may have been missed."], "values": {"magnetic order": "ferromagnetic"}, "volume_above_measured_percent": -4.4, "vCPU_hours": 1.7, "longest_run": "LDA single point (36 atoms, 224 k-points, spin-polarised): 1.9 min on 16 vCPUs (Intel Xeon)"}], "GGAs": [{"method": "BLYP, among collinear orders", "program": "dft", "values": {"magnetic order": "antiferromagnetic"}, "volume_above_measured_percent": 5.3, "vCPU_hours": 1.1, "longest_run": "BLYP single point with band energies (36 atoms, 96 k-points, bands at 91 k-points, spin-polarised): 92 s on 16 vCPUs (AMD EPYC)"}, {"method": "PBE, among collinear orders", "program": "dft", "values": {"magnetic order": "antiferromagnetic"}, "volume_above_measured_percent": 2.3, "vCPU_hours": 0.91, "longest_run": "PBE single point with band energies (36 atoms, 96 k-points, bands at 62 k-points, spin-polarised): 90 s on 16 vCPUs (Intel Xeon)"}, {"method": "PBEsol, among collinear orders", "program": "dft", "values": {"magnetic order": "antiferromagnetic"}, "volume_above_measured_percent": -1.3, "vCPU_hours": 1.4, "longest_run": "PBEsol single point with band energies (36 atoms, 96 k-points, bands at 61 k-points, spin-polarised): 1.9 min on 16 vCPUs (Intel Xeon)"}, {"method": "revPBE, among collinear orders", "program": "dft", "values": {"magnetic order": "antiferromagnetic"}, "volume_above_measured_percent": 4.2, "vCPU_hours": 1.2, "longest_run": "revPBE single point with band energies (36 atoms, 96 k-points, bands at 91 k-points, spin-polarised): 2.2 min on 16 vCPUs (AMD EPYC)"}, {"method": "RPBE, among collinear orders", "program": "dft", "values": {"magnetic order": "antiferromagnetic"}, "volume_above_measured_percent": 5.0, "vCPU_hours": 1.1, "longest_run": "RPBE single point with band energies (36 atoms, 96 k-points, bands at 91 k-points, spin-polarised): 77 s on 16 vCPUs (AMD EPYC)"}], "GGAs with dispersion forces": [{"method": "PBE+D3, among collinear orders", "program": "dft", "caution": "Some of these results are doubtful; see the notes after them.", "values": {"magnetic order": "antiferromagnetic"}, "volume_above_measured_percent": 1.7, "vCPU_hours": 1.2, "longest_run": "PBE+D3 single point with band energies (36 atoms, 96 k-points, bands at 62 k-points, spin-polarised): 1.9 min on 16 vCPUs (AMD EPYC)", "notes_on_the_results": {"notes": ["D3's coefficients change steeply with this crystal's size, which may have given it a false cell, energy, modulus or magnetic order."]}}, {"method": "revPBE+D3, among collinear orders", "program": "dft", "caution": "Some of these results are doubtful; see the notes after them.", "values": {"magnetic order": "antiferromagnetic"}, "volume_above_measured_percent": 1.8, "vCPU_hours": 0.79, "longest_run": "revPBE+D3 single point with band energies (36 atoms, 96 k-points, bands at 62 k-points, spin-polarised): 58 s on 16 vCPUs (AMD EPYC)", "notes_on_the_results": {"notes": ["D3's coefficients change steeply with this crystal's size, which may have given it a false cell, energy, modulus or magnetic order."]}}], "meta-GGAs": [{"method": "r²SCAN+D3, among collinear orders", "program": "dft", "values": {"magnetic order": "antiferromagnetic"}, "volume_above_measured_percent": 0.4, "vCPU_hours": 1.3, "longest_run": "r²SCAN+D3 single point with band energies (36 atoms, 96 k-points, bands at 55 k-points, spin-polarised): 92 s on 16 vCPUs (Intel Xeon)"}, {"method": "r²SCAN+D4, among collinear orders", "program": "dft", "values": {"magnetic order": "antiferromagnetic"}, "volume_above_measured_percent": -0.6, "vCPU_hours": 1.6, "longest_run": "r²SCAN+D4 single point with band energies (36 atoms, 96 k-points, bands at 55 k-points, spin-polarised): 80 s on 16 vCPUs (AMD EPYC)"}, {"method": "r²SCAN+rVV10, among collinear orders", "program": "dft", "values": {"magnetic order": "antiferromagnetic"}, "volume_above_measured_percent": -0.9, "vCPU_hours": 2.0, "longest_run": "r²SCAN+rVV10 single point with band energies (36 atoms, 96 k-points, bands at 55 k-points, spin-polarised): 3.7 min on 16 vCPUs (AMD EPYC)"}, {"method": "r²SCAN, among collinear orders", "program": "dft", "values": {"magnetic order": "antiferromagnetic"}, "volume_above_measured_percent": -0.1, "vCPU_hours": 1.5, "longest_run": "r²SCAN single point with band energies (36 atoms, 96 k-points, bands at 55 k-points, spin-polarised): 91 s on 16 vCPUs (AMD EPYC)"}], "functionals with a Hubbard U": [{"method": "PBE+U, among collinear orders", "program": "dft", "values": {"magnetic order": "antiferromagnetic"}, "volume_above_measured_percent": 3.3, "vCPU_hours": 1.7, "longest_run": "PBE+U single point with band energies (36 atoms, 96 k-points, bands at 54 k-points, spin-polarised): 3.3 min on 16 vCPUs (AMD EPYC)"}, {"method": "r²SCAN+U, among collinear orders", "program": "dft", "values": {"magnetic order": "antiferromagnetic"}, "volume_above_measured_percent": 0.5, "vCPU_hours": 1.3, "longest_run": "r²SCAN+U single point with band energies (36 atoms, 96 k-points, bands at 55 k-points, spin-polarised): 92 s on 16 vCPUs (Intel Xeon)"}], "hybrid functionals": [{"method": "B3LYP, among a few collinear orders from r²SCAN's search", "program": "dft", "values": {"magnetic order": "antiferromagnetic"}, "volume_above_measured_percent": 2.7, "vCPU_hours": 6.9, "longest_run": "B3LYP single point (36 atoms, 16 k-points, spin-polarised): 6.2 min on 16 vCPUs (AMD EPYC)"}, {"method": "HSE06+D3, among a few collinear orders from r²SCAN's search", "program": "dft", "caution": "Some of these results are doubtful; see the notes after them.", "values": {"magnetic order": "antiferromagnetic"}, "volume_above_measured_percent": -1.5, "vCPU_hours": 6.9, "longest_run": "HSE06+D3 single point (36 atoms, 16 k-points, spin-polarised): 7.2 min on 16 vCPUs (AMD EPYC)", "notes_on_the_results": {"notes": ["D3's coefficients change steeply with this crystal's size, which may have given it a false cell, energy, modulus or magnetic order."]}}, {"method": "HSE06, among a few collinear orders from r²SCAN's search", "program": "dft", "values": {"magnetic order": "antiferromagnetic"}, "volume_above_measured_percent": 0.2, "vCPU_hours": 7.4, "longest_run": "HSE06 single point (36 atoms, 16 k-points, spin-polarised): 7.1 min on 16 vCPUs (AMD EPYC)"}, {"method": "HSEsol, among a few collinear orders from r²SCAN's search", "program": "dft", "values": {"magnetic order": "antiferromagnetic"}, "volume_above_measured_percent": -2.0, "vCPU_hours": 24, "longest_run": "HSEsol relaxation (36 atoms, 16 k-points, spin-polarised, 5 steps): 30 min on 16 vCPUs (Intel Xeon)"}, {"method": "PBE0, among a few collinear orders from r²SCAN's search", "program": "dft", "values": {"magnetic order": "antiferromagnetic"}, "volume_above_measured_percent": 0.2, "vCPU_hours": 9.7, "longest_run": "PBE0 single point (36 atoms, 16 k-points, spin-polarised): 14 min on 16 vCPUs (Intel Xeon)"}, {"method": "r²SCAN0, among a few collinear orders from r²SCAN's search", "program": "dft", "values": {"magnetic order": "antiferromagnetic"}, "volume_above_measured_percent": -1.1, "vCPU_hours": 8.7, "longest_run": "r²SCAN0 single point (36 atoms, 16 k-points, spin-polarised): 11 min on 16 vCPUs (Intel Xeon)"}, {"method": "r²SCANh, among a few collinear orders from r²SCAN's search", "program": "dft", "values": {"magnetic order": "antiferromagnetic"}, "volume_above_measured_percent": -0.5, "vCPU_hours": 6.5, "longest_run": "r²SCANh single point (36 atoms, 16 k-points, spin-polarised): 8.2 min on 16 vCPUs (AMD EPYC)"}]}}